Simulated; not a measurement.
{"formula": "VCl2", "space_group": "P-3m1", "property": "cell", "units": {"volume": "Å³ per atom", "a": "Å", "c": "Å"}, "notes": ["The measured volume is a single paper's, mostly at room temperature, and other papers' can differ from it by 1 or 2%.", "A calculated cell leaves out zero-point and thermal expansion, unless its method names them.", "The starting structure is a calculated one from the Materials Project, with 3 atoms in the primitive cell.", "The ground states with a U are in r²SCAN+U+rVV10 (U = 1 eV on V) and PBE+U (U = 2.4 eV on V).", "Each ground state has the lowest of a few collinear magnetic orders, which needn't be the real crystal's.", "A method without structure_from relaxed the crystal itself. Its time sums all of its runs on this crystal, with any search of magnetic orders. A method with structure_from starts from that ground state, whose runs its time leaves out, and so does one with relaxed_again_from, which then relaxes the crystal by its own method. Runs on elements and free atoms, which many crystals share, are mostly left out too. Machines differ, so like runs' times can differ severalfold. K-points are counted before symmetry."], "caution": "Some of these results are doubtful; see the notes after them.", "measured": [{"quantity": "volume", "value": 21.81, "conditions": "at an unlisted temperature", "source": "Acta Chemica Scandinavica 13, 2146, 1959; COD 1528165"}, {"quantity": "a", "value": 3.6, "conditions": "at an unlisted temperature", "source": "Acta Chemica Scandinavica 13, 2146, 1959; COD 1528165"}, {"quantity": "c", "value": 5.83, "conditions": "at an unlisted temperature", "source": "Acta Chemica Scandinavica 13, 2146, 1959; COD 1528165"}], "calculated": {"learned potentials": [{"method": "MACE-MPA-0 (a learned potential that was trained on PBE), at its own relaxed structure and not DFT's", "program": "UPET 0.3.1; MACE 0.3.16; ASE 3.30", "calculation": "a look by learned potentials", "notes": ["If its parts are held together only weakly, the volume can be far off, since the energy then changes little with the gaps between them and no potential has dispersion."], "values": {"volume": 24.6}, "minus_measured": {"volume": 2.79}, "vCPU_hours": 0.23, "longest_run": "The learned potentials MACE-MPA-0, PET-MAD, PET-OMat and PET-OMATPES, relaxation in each (22 atoms): 51 s on 4 vCPUs (AMD EPYC)", "time_is_shared_with": ["PET-OMATPES"]}, {"method": "PET-OMATPES (a learned potential that was trained on r²SCAN), at its own relaxed structure and not DFT's", "program": "UPET 0.3.1; MACE 0.3.16; ASE 3.30", "calculation": "a look by learned potentials", "notes": ["If its parts are held together only weakly, the volume can be far off, since the energy then changes little with the gaps between them and no potential has dispersion."], "values": {"volume": 23.24}, "minus_measured": {"volume": 1.43}, "vCPU_hours": 0.23, "longest_run": "The learned potentials MACE-MPA-0, PET-MAD, PET-OMat and PET-OMATPES, relaxation in each (22 atoms): 51 s on 4 vCPUs (AMD EPYC)", "time_is_shared_with": ["MACE-MPA-0"]}], "the local density approximation": [{"method": "LDA", "program": "our DFT code", "values": {"volume": 18.29}, "minus_measured": {"volume": -3.52}, "volume_above_measured_percent": -16.2, "magnetic_order": "antiferromagnetic", "vCPU_hours": 0.58, "longest_run": "Our DFT code, LDA single point (12 atoms, 96 k-points, spin-polarised, light settings): 22 s on 4 vCPUs (Intel Xeon)", "notes_on_the_results": {"notes": ["Its relaxed structure has space group P2/c."]}}], "GGAs": [{"method": "BLYP", "program": "our DFT code", "caution": "Some of these results are doubtful; see the notes after them.", "values": {"volume": 44.15}, "minus_measured": {"volume": 22.34}, "volume_above_measured_percent": 102.4, "magnetic_order": "antiferromagnetic", "vCPU_hours": 0.62, "longest_run": "Our DFT code, BLYP relaxation (6 atoms, 36 k-points, spin-polarised, 17 steps): 51 s on 4 vCPUs (Intel Xeon)", "notes_on_the_results": {"notes": ["Its layers, chains or molecules are all but unbound in this functional, so its volume probably depends on where the relaxation stopped."]}}, {"method": "PBE", "program": "VASP 6.6.1", "values": {"volume": 24.73, "a": 3.533, "c": 6.863}, "minus_measured": {"volume": 2.92, "a": -0.067, "c": 1.033}, "volume_above_measured_percent": 13.4, "magnetic_order": "antiferromagnetic"}, {"method": "PBE", "program": "our DFT code", "values": {"volume": 24.81, "a": 3.533, "c": 6.888}, "minus_measured": {"volume": 3.0, "a": -0.067, "c": 1.058}, "volume_above_measured_percent": 13.8, "magnetic_order": "antiferromagnetic", "vCPU_hours": 0.54, "longest_run": "Our DFT code, PBE relaxation (6 atoms, 64 k-points, spin-polarised, 12 steps): 46 s on 4 vCPUs (Intel Xeon)"}, {"method": "PBEsol", "program": "our DFT code", "values": {"volume": 21.47}, "minus_measured": {"volume": -0.34}, "volume_above_measured_percent": -1.6, "magnetic_order": "antiferromagnetic", "vCPU_hours": 0.54, "longest_run": "Our DFT code, PBEsol relaxation (12 atoms, 216 k-points, spin-polarised, 2 steps): 20 s on 16 vCPUs (Intel Xeon)", "notes_on_the_results": {"notes": ["Its relaxed structure has space group P2/c."]}}, {"method": "PBEsol", "program": "VASP 6.6.1", "values": {"volume": 21.41}, "minus_measured": {"volume": -0.4}, "volume_above_measured_percent": -1.9, "magnetic_order": "antiferromagnetic", "notes_on_the_results": {"notes": ["Its relaxed structure has space group P2/c."]}}, {"method": "revPBE", "program": "our DFT code", "caution": "Some of these results are doubtful; see the notes after them.", "values": {"volume": 30.27, "a": 3.61, "c": 8.044}, "minus_measured": {"volume": 8.46, "a": 0.01, "c": 2.214}, "volume_above_measured_percent": 38.8, "magnetic_order": "antiferromagnetic", "vCPU_hours": 0.56, "longest_run": "Our DFT code, revPBE relaxation (6 atoms, 54 k-points, spin-polarised, 12 steps): 28 s on 4 vCPUs (Intel Xeon)", "notes_on_the_results": {"notes": ["Its layers, chains or molecules are all but unbound in this functional, so its volume probably depends on where the relaxation stopped."]}}, {"method": "RPBE", "program": "our DFT code", "caution": "Some of these results are doubtful; see the notes after them.", "values": {"volume": 27.78, "a": 3.633, "c": 7.293}, "minus_measured": {"volume": 5.97, "a": 0.033, "c": 1.463}, "volume_above_measured_percent": 27.4, "magnetic_order": "antiferromagnetic", "vCPU_hours": 0.49, "longest_run": "Our DFT code, RPBE relaxation (6 atoms, 48 k-points, spin-polarised, 15 steps): 40 s on 4 vCPUs (Intel Xeon)"}], "GGAs with dispersion forces": [{"method": "BEEF-vdW", "program": "VASP 6.6.1", "values": {"volume": 23.2, "a": 3.625, "c": 6.115}, "minus_measured": {"volume": 1.39, "a": 0.025, "c": 0.285}, "volume_above_measured_percent": 6.4, "magnetic_order": "antiferromagnetic"}, {"method": "optB86b-vdW", "program": "VASP 6.6.1", "values": {"volume": 20.45, "a": 3.474, "c": 5.87}, "minus_measured": {"volume": -1.36, "a": -0.126, "c": 0.04}, "volume_above_measured_percent": -6.3, "magnetic_order": "antiferromagnetic"}, {"method": "optB88-vdW", "program": "VASP 6.6.1", "values": {"volume": 20.87, "a": 3.52, "c": 5.834}, "minus_measured": {"volume": -0.94, "a": -0.08, "c": 0.004}, "volume_above_measured_percent": -4.3, "magnetic_order": "antiferromagnetic"}, {"method": "PBE+D3", "program": "our DFT code", "values": {"volume": 20.26, "a": 3.46, "c": 5.864}, "minus_measured": {"volume": -1.55, "a": -0.14, "c": 0.034}, "volume_above_measured_percent": -7.1, "magnetic_order": "antiferromagnetic", "vCPU_hours": 0.43, "longest_run": "Our DFT code, PBE+D3 relaxation (12 atoms, 32 k-points, spin-polarised, 8 steps): 24 s on 4 vCPUs (Intel Xeon)"}, {"method": "rev-vdW-DF2", "program": "VASP 6.6.1", "values": {"volume": 20.5, "a": 3.479, "c": 5.866}, "minus_measured": {"volume": -1.31, "a": -0.121, "c": 0.036}, "volume_above_measured_percent": -6.0, "magnetic_order": "antiferromagnetic"}, {"method": "revPBE+D3", "program": "our DFT code", "values": {"volume": 19.75, "a": 3.456, "c": 5.729}, "minus_measured": {"volume": -2.06, "a": -0.144, "c": -0.101}, "volume_above_measured_percent": -9.4, "magnetic_order": "antiferromagnetic", "vCPU_hours": 0.5, "longest_run": "Our DFT code, revPBE+D3 relaxation (12 atoms, 32 k-points, spin-polarised, 8 steps): 31 s on 4 vCPUs (Intel Xeon)"}, {"method": "rVV10", "program": "VASP 6.6.1", "values": {"volume": 20.99, "a": 3.545, "c": 5.789}, "minus_measured": {"volume": -0.82, "a": -0.055, "c": -0.041}, "volume_above_measured_percent": -3.7, "magnetic_order": "antiferromagnetic"}, {"method": "vdW-DF-cx", "program": "VASP 6.6.1", "values": {"volume": 20.43, "a": 3.443, "c": 5.97}, "minus_measured": {"volume": -1.38, "a": -0.157, "c": 0.14}, "volume_above_measured_percent": -6.3, "magnetic_order": "antiferromagnetic"}, {"method": "vdW-DF2", "program": "VASP 6.6.1", "values": {"volume": 23.02, "a": 3.681, "c": 5.886}, "minus_measured": {"volume": 1.21, "a": 0.081, "c": 0.056}, "volume_above_measured_percent": 5.6, "magnetic_order": "antiferromagnetic"}, {"method": "vdW-DF3-opt2", "program": "VASP 6.6.1", "values": {"volume": 20.15, "a": 3.462, "c": 5.824}, "minus_measured": {"volume": -1.66, "a": -0.138, "c": -0.006}, "volume_above_measured_percent": -7.6, "magnetic_order": "antiferromagnetic"}], "meta-GGAs": [{"method": "LAK", "program": "VASP 6.6.1", "values": {"volume": 22.43, "a": 3.662, "c": 5.792}, "minus_measured": {"volume": 0.62, "a": 0.062, "c": -0.038}, "volume_above_measured_percent": 2.8, "magnetic_order": "antiferromagnetic"}, {"method": "MS2", "program": "VASP 6.6.1", "values": {"volume": 23.2, "a": 3.565, "c": 6.326}, "minus_measured": {"volume": 1.39, "a": -0.035, "c": 0.496}, "volume_above_measured_percent": 6.4, "magnetic_order": "antiferromagnetic"}, {"method": "revTPSS", "program": "VASP 6.6.1", "caution": "Some of these results are doubtful; see the notes after them.", "values": {"volume": 27.41, "a": 3.504, "c": 7.734}, "minus_measured": {"volume": 5.6, "a": -0.096, "c": 1.904}, "volume_above_measured_percent": 25.7, "magnetic_order": "antiferromagnetic"}, {"method": "r²SCAN", "program": "our DFT code", "values": {"volume": 22.45, "a": 3.571, "c": 6.099}, "minus_measured": {"volume": 0.64, "a": -0.029, "c": 0.269}, "volume_above_measured_percent": 2.9, "magnetic_order": "antiferromagnetic", "vCPU_hours": 0.61, "longest_run": "Our DFT code, r²SCAN single point with band energies (12 atoms, 288 k-points, bands at 44 k-points, spin-polarised): 45 s on 16 vCPUs (Intel Xeon)"}, {"method": "r²SCAN", "program": "VASP 6.6.1", "values": {"volume": 22.47, "a": 3.576, "c": 6.089}, "minus_measured": {"volume": 0.66, "a": -0.024, "c": 0.259}, "volume_above_measured_percent": 3.0, "magnetic_order": "antiferromagnetic"}, {"method": "r²SCAN", "program": "ABINIT 10.8.3", "values": {"volume": 22.59, "a": 3.579, "c": 6.109}, "minus_measured": {"volume": 0.78, "a": -0.021, "c": 0.279}, "volume_above_measured_percent": 3.6, "magnetic_order": "antiferromagnetic"}, {"method": "r²SCAN+D3", "program": "our DFT code", "values": {"volume": 21.1, "a": 3.544, "c": 5.818}, "minus_measured": {"volume": -0.71, "a": -0.056, "c": -0.012}, "volume_above_measured_percent": -3.3, "magnetic_order": "antiferromagnetic", "vCPU_hours": 0.47, "longest_run": "Our DFT code, r²SCAN+D3 relaxation (6 atoms, 64 k-points, spin-polarised, 8 steps): 18 s on 4 vCPUs (Intel Xeon)"}, {"method": "r²SCAN+D4", "program": "our DFT code", "values": {"volume": 21.52, "a": 3.555, "c": 5.899}, "minus_measured": {"volume": -0.29, "a": -0.045, "c": 0.069}, "volume_above_measured_percent": -1.3, "magnetic_order": "antiferromagnetic", "vCPU_hours": 0.6, "longest_run": "Our DFT code, r²SCAN+D4 single point with band energies (12 atoms, 288 k-points, bands at 75 k-points, spin-polarised): 27 s on 16 vCPUs (Intel Xeon)"}, {"method": "r²SCAN+rVV10", "program": "our DFT code", "values": {"volume": 21.09, "a": 3.543, "c": 5.82}, "minus_measured": {"volume": -0.72, "a": -0.057, "c": -0.01}, "volume_above_measured_percent": -3.3, "magnetic_order": "antiferromagnetic", "vCPU_hours": 0.66, "longest_run": "Our DFT code, r²SCAN+rVV10 relaxation (12 atoms, 32 k-points, spin-polarised, 7 steps): 34 s on 16 vCPUs (Intel Xeon)"}, {"method": "r²SCAN-L", "program": "VASP 6.6.1", "values": {"volume": 21.99, "a": 3.561, "c": 6.004}, "minus_measured": {"volume": 0.18, "a": -0.039, "c": 0.174}, "volume_above_measured_percent": 0.8, "magnetic_order": "antiferromagnetic"}, {"method": "SCAN", "program": "VASP 6.6.1", "values": {"volume": 22.11, "a": 3.572, "c": 6.004}, "minus_measured": {"volume": 0.3, "a": -0.028, "c": 0.174}, "volume_above_measured_percent": 1.4, "magnetic_order": "antiferromagnetic"}], "functionals with a Hubbard U": [{"method": "PBE+U", "program": "our DFT code", "values": {"volume": 26.24, "a": 3.659, "c": 6.79}, "minus_measured": {"volume": 4.43, "a": 0.059, "c": 0.96}, "volume_above_measured_percent": 20.3, "magnetic_order": "antiferromagnetic", "vCPU_hours": 0.34, "longest_run": "Our DFT code, PBE+U relaxation (6 atoms, 64 k-points, spin-polarised, 12 steps): 43 s on 4 vCPUs (Intel Xeon)"}, {"method": "r²SCAN+U+rVV10", "program": "our DFT code", "values": {"volume": 21.52, "a": 3.585, "c": 5.802}, "minus_measured": {"volume": -0.29, "a": -0.015, "c": -0.028}, "volume_above_measured_percent": -1.3, "magnetic_order": "antiferromagnetic", "vCPU_hours": 0.57, "longest_run": "Our DFT code, r²SCAN+U+rVV10 single point with band energies (12 atoms, 288 k-points, bands at 75 k-points, spin-polarised): 32 s on 16 vCPUs (Intel Xeon)"}], "hybrid functionals": [{"method": "B3LYP", "program": "our DFT code", "caution": "Some of these results are doubtful; see the notes after them.", "values": {"volume": 37.94}, "minus_measured": {"volume": 16.13}, "volume_above_measured_percent": 74.0, "magnetic_order": "antiferromagnetic", "vCPU_hours": 7.8, "longest_run": "Our DFT code, B3LYP relaxation (12 atoms, 48 k-points, spin-polarised, 28 steps): 10 min on 16 vCPUs (Intel Xeon)", "notes_on_the_results": {"notes": ["Its layers, chains or molecules are all but unbound in this functional, so its volume probably depends on where the relaxation stopped."]}}, {"method": "HSE06", "program": "our DFT code", "values": {"volume": 25.37, "a": 3.605, "c": 6.76}, "minus_measured": {"volume": 3.56, "a": 0.005, "c": 0.93}, "volume_above_measured_percent": 16.3, "magnetic_order": "antiferromagnetic", "vCPU_hours": 2.8, "longest_run": "Our DFT code, HSE06 single point (12 atoms, 48 k-points, spin-polarised): 2.8 min on 16 vCPUs (Intel Xeon)"}, {"method": "HSE06+D3", "program": "our DFT code", "values": {"volume": 20.61, "a": 3.543, "c": 5.687}, "minus_measured": {"volume": -1.2, "a": -0.057, "c": -0.143}, "volume_above_measured_percent": -5.5, "magnetic_order": "antiferromagnetic", "vCPU_hours": 2.6, "longest_run": "Our DFT code, HSE06+D3 single point (12 atoms, 48 k-points, spin-polarised): 3.4 min on 16 vCPUs (Intel Xeon)"}, {"method": "HSEsol", "program": "our DFT code", "values": {"volume": 22.86, "a": 3.539, "c": 6.325}, "minus_measured": {"volume": 1.05, "a": -0.061, "c": 0.495}, "volume_above_measured_percent": 4.8, "magnetic_order": "antiferromagnetic", "vCPU_hours": 9.7, "longest_run": "Our DFT code, HSEsol relaxation (12 atoms, 48 k-points, spin-polarised, 8 steps): 22 min on 16 vCPUs (Intel Xeon)"}, {"method": "PBE0", "program": "our DFT code", "values": {"volume": 25.34, "a": 3.605, "c": 6.755}, "minus_measured": {"volume": 3.53, "a": 0.005, "c": 0.925}, "volume_above_measured_percent": 16.2, "magnetic_order": "antiferromagnetic", "vCPU_hours": 3.1, "longest_run": "Our DFT code, PBE0 relaxation (12 atoms, 48 k-points, spin-polarised, 11 steps): 3.2 min on 16 vCPUs (AMD EPYC)"}, {"method": "r²SCAN0", "program": "our DFT code", "values": {"volume": 23.0, "a": 3.614, "c": 6.1}, "minus_measured": {"volume": 1.19, "a": 0.014, "c": 0.27}, "volume_above_measured_percent": 5.5, "magnetic_order": "antiferromagnetic", "vCPU_hours": 2.5, "longest_run": "Our DFT code, r²SCAN0 single point (12 atoms, 48 k-points, spin-polarised): 2.2 min on 16 vCPUs (AMD EPYC)"}, {"method": "r²SCANh", "program": "our DFT code", "values": {"volume": 22.69, "a": 3.592, "c": 6.092}, "minus_measured": {"volume": 0.88, "a": -0.008, "c": 0.262}, "volume_above_measured_percent": 4.0, "magnetic_order": "antiferromagnetic", "vCPU_hours": 2.7, "longest_run": "Our DFT code, r²SCANh single point (12 atoms, 48 k-points, spin-polarised): 3.0 min on 16 vCPUs (Intel Xeon)"}]}, "without_a_value": [{"methods": ["AM05 in VASP"], "why": "It gave no result. The electrons did not reach self-consistency."}, {"methods": ["OFR2 in VASP"], "why": "Our set-up doesn't run it."}], "notes_on_the_results": {"notes_on_several_methods": [{"methods": ["BLYP", "revPBE", "RPBE", "revTPSS", "B3LYP"], "note": "Its relaxation moved far from the starting structure, so its bonding may differ from the real crystal's."}]}}